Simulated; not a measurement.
{"formula": "CeCoIn5", "space_group": "P4/mmm", "property": "cell", "units": {"volume": "Å³ per atom", "a": "Å", "c": "Å"}, "notes": ["The measured volume is a single paper's, mostly at room temperature, and other papers' can differ from it by 1 or 2%.", "A calculated cell leaves out zero-point and thermal expansion, unless its method names them.", "The starting structure is a measured one from the Crystallography Open Database, with 7 atoms in the primitive cell.", "Each ground state has the lowest of a few collinear magnetic orders, which needn't be the real crystal's.", "A method without structure_from relaxed the crystal itself. Its time sums all of its runs on this crystal, with any search of magnetic orders. A method with structure_from starts from that ground state, whose runs its time leaves out, and so does one with relaxed_again_from, which then relaxes the crystal by its own method. Runs on elements and free atoms, which many crystals share, are mostly left out too. Machines differ, so like runs' times can differ severalfold. K-points are counted before symmetry."], "measured": [{"quantity": "volume", "value": 22.8, "conditions": "at an unlisted temperature", "source": "Izvestiya Akademii Nauk SSSR, Metally, page 213, 1989; COD 1524640"}, {"quantity": "a", "value": 4.601, "conditions": "at an unlisted temperature", "source": "Izvestiya Akademii Nauk SSSR, Metally, page 213, 1989; COD 1524640"}, {"quantity": "c", "value": 7.54, "conditions": "at an unlisted temperature", "source": "Izvestiya Akademii Nauk SSSR, Metally, page 213, 1989; COD 1524640"}], "calculated": {"the local density approximation": [{"method": "LDA", "program": "our DFT code", "values": {"volume": 21.29, "a": 4.506, "c": 7.342}, "minus_measured": {"volume": -1.51, "a": -0.095, "c": -0.198}, "volume_above_measured_percent": -6.6, "magnetic_order": "ferromagnetic, undecided", "vCPU_hours": 4.0, "longest_run": "Our DFT code, LDA single point (14 atoms, 108 k-points, spin-polarised, light settings): 3.2 min on 4 vCPUs (Intel Xeon)"}], "GGAs": [{"method": "AM05", "program": "VASP 6.6.1", "values": {"volume": 21.94, "a": 4.551, "c": 7.414}, "minus_measured": {"volume": -0.86, "a": -0.05, "c": -0.126}, "volume_above_measured_percent": -3.8, "magnetic_order": "none"}, {"method": "BLYP", "program": "our DFT code", "values": {"volume": 25.12, "a": 4.76, "c": 7.762}, "minus_measured": {"volume": 2.32, "a": 0.159, "c": 0.222}, "volume_above_measured_percent": 10.2, "magnetic_order": "antiferromagnetic", "vCPU_hours": 2.4, "longest_run": "Our DFT code, BLYP single point (14 atoms, 128 k-points, spin-polarised, light settings): 2.2 min on 4 vCPUs (AMD EPYC)"}, {"method": "PBE", "program": "our DFT code", "values": {"volume": 23.29, "a": 4.643, "c": 7.562}, "minus_measured": {"volume": 0.49, "a": 0.042, "c": 0.022}, "volume_above_measured_percent": 2.1, "magnetic_order": "ferromagnetic", "vCPU_hours": 1.9, "longest_run": "Our DFT code, PBE single point (7 atoms, 576 k-points, spin-polarised): 1.9 min on 16 vCPUs (Intel Xeon)"}, {"method": "PBEsol", "program": "our DFT code", "values": {"volume": 22.02, "a": 4.557, "c": 7.422}, "minus_measured": {"volume": -0.78, "a": -0.044, "c": -0.118}, "volume_above_measured_percent": -3.4, "magnetic_order": "ferromagnetic", "vCPU_hours": 2.0, "longest_run": "Our DFT code, PBEsol single point (14 atoms, 96 k-points, spin-polarised, light settings): 5.6 min on 4 vCPUs (Intel Xeon)"}, {"method": "revPBE", "program": "our DFT code", "values": {"volume": 23.87, "a": 4.682, "c": 7.624}, "minus_measured": {"volume": 1.07, "a": 0.081, "c": 0.084}, "volume_above_measured_percent": 4.7, "magnetic_order": "ferromagnetic, undecided", "vCPU_hours": 1.1, "longest_run": "Our DFT code, revPBE relaxation (7 atoms, 256 k-points, spin-polarised, 6 steps): 1.8 min on 4 vCPUs (AMD EPYC)"}, {"method": "RPBE", "program": "our DFT code", "values": {"volume": 24.11, "a": 4.698, "c": 7.648}, "minus_measured": {"volume": 1.31, "a": 0.097, "c": 0.108}, "volume_above_measured_percent": 5.7, "magnetic_order": "ferromagnetic, undecided", "vCPU_hours": 1.9, "longest_run": "Our DFT code, RPBE single point (28 atoms, 54 k-points, spin-polarised, light settings): 1.8 min on 16 vCPUs (AMD EPYC)"}], "GGAs with dispersion forces": [{"method": "optB86b-vdW", "program": "VASP 6.6.1", "values": {"volume": 22.59, "a": 4.594, "c": 7.492}, "minus_measured": {"volume": -0.21, "a": -0.007, "c": -0.048}, "volume_above_measured_percent": -0.9, "magnetic_order": "ferromagnetic, undecided"}, {"method": "PBE+D3", "program": "our DFT code", "values": {"volume": 22.36, "a": 4.579, "c": 7.463}, "minus_measured": {"volume": -0.44, "a": -0.022, "c": -0.077}, "volume_above_measured_percent": -1.9, "magnetic_order": "ferromagnetic", "vCPU_hours": 2.0, "longest_run": "Our DFT code, PBE+D3 single point (14 atoms, 128 k-points, spin-polarised, light settings): 2.8 min on 4 vCPUs (Intel Xeon)"}, {"method": "rev-vdW-DF2", "program": "VASP 6.6.1", "values": {"volume": 22.88, "a": 4.612, "c": 7.529}, "minus_measured": {"volume": 0.08, "a": 0.011, "c": -0.011}, "volume_above_measured_percent": 0.3, "magnetic_order": "ferromagnetic, undecided"}, {"method": "revPBE+D3", "program": "our DFT code", "values": {"volume": 22.13, "a": 4.563, "c": 7.44}, "minus_measured": {"volume": -0.67, "a": -0.038, "c": -0.1}, "volume_above_measured_percent": -2.9, "magnetic_order": "ferromagnetic", "vCPU_hours": 2.9, "longest_run": "Our DFT code, revPBE+D3 single point (28 atoms, 48 k-points, spin-polarised, light settings): 4.3 min on 16 vCPUs (Intel Xeon)"}, {"method": "rVV10", "program": "VASP 6.6.1", "values": {"volume": 23.77, "a": 4.672, "c": 7.623}, "minus_measured": {"volume": 0.97, "a": 0.071, "c": 0.083}, "volume_above_measured_percent": 4.2, "magnetic_order": "ferromagnetic"}, {"method": "vdW-DF-cx", "program": "VASP 6.6.1", "values": {"volume": 22.2, "a": 4.566, "c": 7.453}, "minus_measured": {"volume": -0.6, "a": -0.035, "c": -0.087}, "volume_above_measured_percent": -2.6, "magnetic_order": "ferromagnetic, undecided"}, {"method": "vdW-DF3-opt2", "program": "VASP 6.6.1", "values": {"volume": 22.59, "a": 4.591, "c": 7.504}, "minus_measured": {"volume": -0.21, "a": -0.01, "c": -0.036}, "volume_above_measured_percent": -0.9, "magnetic_order": "ferromagnetic, undecided"}], "meta-GGAs": [{"method": "LAK", "program": "VASP 6.6.1", "values": {"volume": 25.11, "a": 4.804, "c": 7.616}, "minus_measured": {"volume": 2.31, "a": 0.203, "c": 0.076}, "volume_above_measured_percent": 10.1, "magnetic_order": "antiferromagnetic"}, {"method": "revTPSS", "program": "VASP 6.6.1", "values": {"volume": 21.92, "a": 4.547, "c": 7.419}, "minus_measured": {"volume": -0.88, "a": -0.054, "c": -0.121}, "volume_above_measured_percent": -3.9, "magnetic_order": "ferromagnetic, undecided"}, {"method": "r²SCAN", "program": "our DFT code", "values": {"volume": 22.99, "a": 4.635, "c": 7.492}, "minus_measured": {"volume": 0.19, "a": 0.034, "c": -0.048}, "volume_above_measured_percent": 0.8, "magnetic_order": "antiferromagnetic", "vCPU_hours": 2.7, "longest_run": "Our DFT code, r²SCAN single point (14 atoms, 96 k-points, spin-polarised, light settings): 3.7 min on 4 vCPUs (AMD EPYC)"}, {"method": "r²SCAN", "program": "VASP 6.6.1", "values": {"volume": 23.03, "a": 4.635, "c": 7.504}, "minus_measured": {"volume": 0.23, "a": 0.034, "c": -0.036}, "volume_above_measured_percent": 1.0, "magnetic_order": "antiferromagnetic"}, {"method": "r²SCAN+D3", "program": "our DFT code", "values": {"volume": 22.54, "a": 4.601, "c": 7.453}, "minus_measured": {"volume": -0.26, "a": 0.0, "c": -0.087}, "volume_above_measured_percent": -1.1, "magnetic_order": "antiferromagnetic", "vCPU_hours": 2.5, "longest_run": "Our DFT code, r²SCAN+D3 single point (7 atoms, 576 k-points, spin-polarised): 2.4 min on 4 vCPUs (Intel Xeon)"}, {"method": "r²SCAN+D4", "program": "our DFT code", "values": {"volume": 22.72, "a": 4.615, "c": 7.469}, "minus_measured": {"volume": -0.08, "a": 0.014, "c": -0.071}, "volume_above_measured_percent": -0.3, "magnetic_order": "antiferromagnetic", "vCPU_hours": 2.4, "longest_run": "Our DFT code, r²SCAN+D4 single point (7 atoms, 576 k-points, spin-polarised): 4.5 min on 4 vCPUs (Intel Xeon)"}, {"method": "r²SCAN+rVV10", "program": "our DFT code", "values": {"volume": 22.58, "a": 4.604, "c": 7.457}, "minus_measured": {"volume": -0.22, "a": 0.003, "c": -0.083}, "volume_above_measured_percent": -1.0, "magnetic_order": "antiferromagnetic", "vCPU_hours": 3.2, "longest_run": "Our DFT code, r²SCAN+rVV10 single point (14 atoms, 96 k-points, spin-polarised, light settings): 4.9 min on 4 vCPUs (Intel Xeon)"}], "hybrid functionals": [{"method": "B3LYP", "program": "our DFT code", "values": {"volume": 25.22, "a": 4.795, "c": 7.677}, "minus_measured": {"volume": 2.42, "a": 0.194, "c": 0.137}, "volume_above_measured_percent": 10.6, "magnetic_order": "antiferromagnetic", "vCPU_hours": 32, "longest_run": "Our DFT code, B3LYP relaxation (14 atoms, 54 k-points, spin-polarised, 5 steps): 25 min on 16 vCPUs (AMD EPYC)"}, {"method": "HSE06", "program": "our DFT code", "values": {"volume": 23.92, "a": 4.712, "c": 7.54}, "minus_measured": {"volume": 1.12, "a": 0.111, "c": 0.0}, "volume_above_measured_percent": 4.9, "magnetic_order": "antiferromagnetic", "vCPU_hours": 22, "longest_run": "Our DFT code, HSE06 relaxation (14 atoms, 54 k-points, spin-polarised, 5 steps): 31 min on 16 vCPUs (Intel Xeon)"}, {"method": "HSE06+D3", "program": "our DFT code", "values": {"volume": 22.36, "a": 4.594, "c": 7.418}, "minus_measured": {"volume": -0.44, "a": -0.007, "c": -0.122}, "volume_above_measured_percent": -1.9, "magnetic_order": "antiferromagnetic", "vCPU_hours": 21, "longest_run": "Our DFT code, HSE06+D3 relaxation (14 atoms, 54 k-points, spin-polarised, 5 steps): 20 min on 16 vCPUs (AMD EPYC)"}, {"method": "HSEsol", "program": "our DFT code", "values": {"volume": 22.85, "a": 4.63, "c": 7.461}, "minus_measured": {"volume": 0.05, "a": 0.029, "c": -0.079}, "volume_above_measured_percent": 0.2, "magnetic_order": "antiferromagnetic", "vCPU_hours": 27, "longest_run": "Our DFT code, HSEsol relaxation (14 atoms, 54 k-points, spin-polarised, 4 steps): 32 min on 16 vCPUs (Intel Xeon)"}, {"method": "PBE0", "program": "our DFT code", "values": {"volume": 23.78, "a": 4.698, "c": 7.542}, "minus_measured": {"volume": 0.98, "a": 0.097, "c": 0.002}, "volume_above_measured_percent": 4.3, "magnetic_order": "antiferromagnetic", "vCPU_hours": 37, "longest_run": "Our DFT code, PBE0 relaxation (14 atoms, 54 k-points, spin-polarised, 5 steps): 44 min on 16 vCPUs (Intel Xeon)"}, {"method": "r²SCAN0", "program": "our DFT code", "values": {"volume": 23.89, "a": 4.726, "c": 7.487}, "minus_measured": {"volume": 1.09, "a": 0.125, "c": -0.053}, "volume_above_measured_percent": 4.8, "magnetic_order": "ferrimagnetic", "vCPU_hours": 27, "longest_run": "Our DFT code, r²SCAN0 relaxation (14 atoms, 54 k-points, spin-polarised, 5 steps): 26 min on 16 vCPUs (AMD EPYC)"}, {"method": "r²SCANh", "program": "our DFT code", "values": {"volume": 23.41, "a": 4.674, "c": 7.502}, "minus_measured": {"volume": 0.61, "a": 0.073, "c": -0.038}, "volume_above_measured_percent": 2.7, "magnetic_order": "antiferromagnetic", "vCPU_hours": 19, "longest_run": "Our DFT code, r²SCANh single point (14 atoms, 54 k-points, spin-polarised): 15 min on 16 vCPUs (Intel Xeon)"}]}, "without_a_value": [{"methods": ["SCAN in VASP"], "why": "Our set-up doesn't run it."}, {"methods": ["BEEF-vdW in VASP"], "why": "It gave no result. The electrons did not reach self-consistency."}, {"methods": ["PBE+U in our DFT code"], "why": "Our set-up doesn't run it: PBE+U's Hubbard U and elements' energies were fitted to oxides, and don't hold in an alloy."}, {"methods": ["MS2 in VASP"], "why": "It gave no result. The electrons settled in another state when the bands were calculated."}, {"methods": ["OFR2 in VASP"], "why": "Our set-up doesn't run it."}, {"methods": ["AFQMC on the volume, on r²SCAN in our DFT code"], "why": "Our set-up doesn't run it: As it's set up here, AFQMC walks closed shells at one k-point, so it takes only an insulator without moments, and this crystal isn't one."}]}